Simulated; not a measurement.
{"formula": "La5Si3", "space_group": "I4/mcm", "property": "cell", "units": {"volume": "Å³ per atom", "a": "Å", "c": "Å"}, "notes": ["The measured volume is a single paper's, mostly at room temperature, and other papers' can differ from it by 1 or 2%.", "A calculated cell leaves out zero-point and thermal expansion, unless its method names them.", "The starting structure is a measured one from the Crystallography Open Database, with 16 atoms in the primitive cell.", "Each ground state has the lowest of a few collinear magnetic orders, which needn't be the real crystal's.", "A method without structure_from relaxed the crystal itself. Its time sums all of its runs on this crystal, with any search of magnetic orders. A method with structure_from starts from that ground state, whose runs its time leaves out, and so does one with relaxed_again_from, which then relaxes the crystal by its own method. Runs on elements and free atoms, which many crystals share, are mostly left out too. Machines differ, so like runs' times can differ severalfold. K-points are counted before symmetry."], "measured": [{"quantity": "volume", "value": 28.05, "conditions": "at an unlisted temperature", "source": "Gout et al., Journal of Alloys and Compounds 338, 153, 2002; COD 1531377"}, {"quantity": "a", "value": 7.976, "conditions": "at an unlisted temperature", "source": "Gout et al., Journal of Alloys and Compounds 338, 153, 2002; COD 1531377"}, {"quantity": "c", "value": 14.107, "conditions": "at an unlisted temperature", "source": "Gout et al., Journal of Alloys and Compounds 338, 153, 2002; COD 1531377"}], "calculated": {"learned potentials": [{"method": "MACE-MPA-0 (a learned potential that was trained on PBE), at its own relaxed structure and not DFT's", "program": "UPET 0.3.1; MACE 0.3.16; ASE 3.30", "calculation": "a look by learned potentials", "values": {"volume": 27.74}, "minus_measured": {"volume": -0.31}, "vCPU_hours": 0.5, "longest_run": "The learned potentials MACE-MPA-0, PET-MAD, PET-OMat and PET-OMATPES, relaxation in each (36 atoms): 87 s on 4 vCPUs (AMD EPYC)", "time_is_shared_with": ["PET-OMATPES", "PET-OMat"]}, {"method": "PET-OMat (a learned potential that was trained on PBE), at its own relaxed structure and not DFT's", "program": "UPET 0.3.1; MACE 0.3.16; ASE 3.30", "calculation": "a look by learned potentials", "values": {"volume": 27.93}, "minus_measured": {"volume": -0.12}, "vCPU_hours": 0.5, "longest_run": "The learned potentials MACE-MPA-0, PET-MAD, PET-OMat and PET-OMATPES, relaxation in each (36 atoms): 87 s on 4 vCPUs (AMD EPYC)", "time_is_shared_with": ["PET-OMATPES", "MACE-MPA-0"]}, {"method": "PET-OMATPES (a learned potential that was trained on r²SCAN), at its own relaxed structure and not DFT's", "program": "UPET 0.3.1; MACE 0.3.16; ASE 3.30", "calculation": "a look by learned potentials", "values": {"volume": 28.37}, "minus_measured": {"volume": 0.32}, "vCPU_hours": 0.5, "longest_run": "The learned potentials MACE-MPA-0, PET-MAD, PET-OMat and PET-OMATPES, relaxation in each (36 atoms): 87 s on 4 vCPUs (AMD EPYC)", "time_is_shared_with": ["PET-OMat", "MACE-MPA-0"]}], "the local density approximation": [{"method": "LDA", "program": "our DFT code", "values": {"volume": 25.89, "a": 7.869, "c": 13.379}, "minus_measured": {"volume": -2.16, "a": -0.107, "c": -0.728}, "volume_above_measured_percent": -7.7, "magnetic_order": "none", "vCPU_hours": 0.4, "longest_run": "Our DFT code, LDA single point (16 atoms, 245 k-points): 24 s on 4 vCPUs (AMD EPYC)"}], "GGAs": [{"method": "AM05", "program": "VASP 6.6.1", "values": {"volume": 26.61, "a": 7.92, "c": 13.578}, "minus_measured": {"volume": -1.44, "a": -0.056, "c": -0.529}, "volume_above_measured_percent": -5.1, "magnetic_order": "none"}, {"method": "BLYP", "program": "our DFT code", "values": {"volume": 29.86, "a": 8.151, "c": 14.381}, "minus_measured": {"volume": 1.81, "a": 0.175, "c": 0.274}, "volume_above_measured_percent": 6.5, "magnetic_order": "none", "vCPU_hours": 0.83, "longest_run": "Our DFT code, BLYP single point (16 atoms, 75 k-points, spin-polarised, light settings): 70 s on 4 vCPUs (Intel Xeon)"}, {"method": "PBE", "program": "VASP 6.6.1", "values": {"volume": 27.92, "a": 8.014, "c": 13.914}, "minus_measured": {"volume": -0.13, "a": 0.038, "c": -0.193}, "volume_above_measured_percent": -0.4, "magnetic_order": "none"}, {"method": "PBE", "program": "our DFT code", "values": {"volume": 27.93, "a": 8.016, "c": 13.908}, "minus_measured": {"volume": -0.12, "a": 0.04, "c": -0.199}, "volume_above_measured_percent": -0.4, "magnetic_order": "none", "vCPU_hours": 0.65, "longest_run": "Our DFT code, PBE single point (16 atoms, 3×3×3 k-mesh, spin-polarised): 35 s on 4 vCPUs (Intel Xeon)"}, {"method": "PBEsol", "program": "our DFT code", "values": {"volume": 26.59, "a": 7.925, "c": 13.55}, "minus_measured": {"volume": -1.46, "a": -0.051, "c": -0.557}, "volume_above_measured_percent": -5.2, "magnetic_order": "none", "vCPU_hours": 0.47, "longest_run": "Our DFT code, PBEsol single point (16 atoms, 75 k-points, spin-polarised, light settings): 53 s on 4 vCPUs (Intel Xeon)"}, {"method": "PBEsol", "program": "VASP 6.6.1", "values": {"volume": 26.59, "a": 7.921, "c": 13.562}, "minus_measured": {"volume": -1.46, "a": -0.055, "c": -0.545}, "volume_above_measured_percent": -5.2, "magnetic_order": "none"}, {"method": "revPBE", "program": "our DFT code", "values": {"volume": 28.57, "a": 8.056, "c": 14.088}, "minus_measured": {"volume": 0.52, "a": 0.08, "c": -0.019}, "volume_above_measured_percent": 1.9, "magnetic_order": "none", "vCPU_hours": 0.88, "longest_run": "Our DFT code, revPBE single point (16 atoms, 75 k-points, spin-polarised, light settings): 1.7 min on 4 vCPUs (Intel Xeon)"}, {"method": "RPBE", "program": "our DFT code", "values": {"volume": 28.82, "a": 8.071, "c": 14.159}, "minus_measured": {"volume": 0.77, "a": 0.095, "c": 0.052}, "volume_above_measured_percent": 2.8, "magnetic_order": "ferromagnetic, undecided", "vCPU_hours": 2.3, "longest_run": "Our DFT code, RPBE single point (32 atoms, 64 k-points, spin-polarised, light settings): 2.4 min on 16 vCPUs (AMD EPYC)"}], "GGAs with dispersion forces": [{"method": "BEEF-vdW", "program": "VASP 6.6.1", "values": {"volume": 27.99, "a": 8.018, "c": 13.93}, "minus_measured": {"volume": -0.06, "a": 0.042, "c": -0.177}, "volume_above_measured_percent": -0.2, "magnetic_order": "none"}, {"method": "optB86b-vdW", "program": "VASP 6.6.1", "values": {"volume": 27.2, "a": 7.974, "c": 13.692}, "minus_measured": {"volume": -0.85, "a": -0.002, "c": -0.415}, "volume_above_measured_percent": -3.0, "magnetic_order": "none"}, {"method": "optB88-vdW", "program": "VASP 6.6.1", "values": {"volume": 27.8, "a": 8.019, "c": 13.833}, "minus_measured": {"volume": -0.25, "a": 0.043, "c": -0.274}, "volume_above_measured_percent": -0.9, "magnetic_order": "none"}, {"method": "PBE+D3", "program": "our DFT code", "values": {"volume": 26.66, "a": 7.925, "c": 13.581}, "minus_measured": {"volume": -1.39, "a": -0.051, "c": -0.526}, "volume_above_measured_percent": -5.0, "magnetic_order": "none", "vCPU_hours": 0.76, "longest_run": "Our DFT code, PBE+D3 single point (16 atoms, 75 k-points, spin-polarised, light settings): 77 s on 4 vCPUs (Intel Xeon)"}, {"method": "rev-vdW-DF2", "program": "VASP 6.6.1", "values": {"volume": 27.27, "a": 7.978, "c": 13.709}, "minus_measured": {"volume": -0.78, "a": 0.002, "c": -0.398}, "volume_above_measured_percent": -2.8, "magnetic_order": "none"}, {"method": "revPBE+D3", "program": "our DFT code", "values": {"volume": 26.25, "a": 7.892, "c": 13.486}, "minus_measured": {"volume": -1.8, "a": -0.084, "c": -0.621}, "volume_above_measured_percent": -6.4, "magnetic_order": "none", "vCPU_hours": 0.47, "longest_run": "Our DFT code, revPBE+D3 single point (16 atoms, 75 k-points, spin-polarised, light settings): 35 s on 4 vCPUs (AMD EPYC)"}, {"method": "rVV10", "program": "VASP 6.6.1", "values": {"volume": 28.47, "a": 8.06, "c": 14.027}, "minus_measured": {"volume": 0.42, "a": 0.084, "c": -0.08}, "volume_above_measured_percent": 1.5, "magnetic_order": "none"}, {"method": "vdW-DF-cx", "program": "VASP 6.6.1", "values": {"volume": 26.78, "a": 7.942, "c": 13.589}, "minus_measured": {"volume": -1.27, "a": -0.034, "c": -0.518}, "volume_above_measured_percent": -4.5, "magnetic_order": "none"}, {"method": "vdW-DF2", "program": "VASP 6.6.1", "values": {"volume": 30.42, "a": 8.204, "c": 14.466}, "minus_measured": {"volume": 2.37, "a": 0.228, "c": 0.359}, "volume_above_measured_percent": 8.5, "magnetic_order": "none"}, {"method": "vdW-DF3-opt2", "program": "VASP 6.6.1", "values": {"volume": 27.13, "a": 7.968, "c": 13.675}, "minus_measured": {"volume": -0.92, "a": -0.008, "c": -0.432}, "volume_above_measured_percent": -3.3, "magnetic_order": "none"}], "meta-GGAs": [{"method": "LAK", "program": "VASP 6.6.1", "values": {"volume": 29.53, "a": 8.103, "c": 14.391}, "minus_measured": {"volume": 1.48, "a": 0.127, "c": 0.284}, "volume_above_measured_percent": 5.3, "magnetic_order": "ferromagnetic"}, {"method": "MS2", "program": "VASP 6.6.1", "values": {"volume": 27.33, "a": 7.982, "c": 13.725}, "minus_measured": {"volume": -0.72, "a": 0.006, "c": -0.382}, "volume_above_measured_percent": -2.6, "magnetic_order": "none"}, {"method": "revTPSS", "program": "VASP 6.6.1", "values": {"volume": 27.18, "a": 7.973, "c": 13.681}, "minus_measured": {"volume": -0.87, "a": -0.003, "c": -0.426}, "volume_above_measured_percent": -3.1, "magnetic_order": "none"}, {"method": "r²SCAN", "program": "our DFT code", "values": {"volume": 28.32, "a": 8.035, "c": 14.037}, "minus_measured": {"volume": 0.27, "a": 0.059, "c": -0.07}, "volume_above_measured_percent": 1.0, "magnetic_order": "ferromagnetic", "vCPU_hours": 4.6, "longest_run": "Our DFT code, r²SCAN single point (64 atoms, 50 k-points, spin-polarised): 8.3 min on 16 vCPUs (AMD EPYC)"}, {"method": "r²SCAN", "program": "VASP 6.6.1", "values": {"volume": 28.32, "a": 8.029, "c": 14.059}, "minus_measured": {"volume": 0.27, "a": 0.053, "c": -0.048}, "volume_above_measured_percent": 1.0, "magnetic_order": "ferromagnetic"}, {"method": "r²SCAN+D3", "program": "our DFT code", "values": {"volume": 27.72, "a": 7.995, "c": 13.879}, "minus_measured": {"volume": -0.33, "a": 0.019, "c": -0.228}, "volume_above_measured_percent": -1.1, "magnetic_order": "ferromagnetic", "vCPU_hours": 3.2, "longest_run": "Our DFT code, r²SCAN+D3 single point (64 atoms, 32 k-points, spin-polarised, light settings): 2.9 min on 16 vCPUs (Intel Xeon)"}, {"method": "r²SCAN+D4", "program": "our DFT code", "values": {"volume": 28.01, "a": 8.015, "c": 13.951}, "minus_measured": {"volume": -0.04, "a": 0.039, "c": -0.156}, "volume_above_measured_percent": -0.1, "magnetic_order": "ferromagnetic", "vCPU_hours": 4.2, "longest_run": "Our DFT code, r²SCAN+D4 relaxation (32 atoms, 75 k-points, spin-polarised, 5 steps): 3.4 min on 16 vCPUs (AMD EPYC)"}, {"method": "r²SCAN+rVV10", "program": "our DFT code", "values": {"volume": 27.9, "a": 8.011, "c": 13.914}, "minus_measured": {"volume": -0.15, "a": 0.035, "c": -0.193}, "volume_above_measured_percent": -0.5, "magnetic_order": "ferromagnetic", "vCPU_hours": 3.4, "longest_run": "Our DFT code, r²SCAN+rVV10 relaxation (32 atoms, 75 k-points, spin-polarised, 5 steps): 3.2 min on 16 vCPUs (AMD EPYC)"}, {"method": "SCAN", "program": "VASP 6.6.1", "values": {"volume": 28.11, "a": 8.01, "c": 14.02}, "minus_measured": {"volume": 0.06, "a": 0.034, "c": -0.087}, "volume_above_measured_percent": 0.2, "magnetic_order": "ferromagnetic"}], "hybrid functionals": [{"method": "B3LYP", "program": "our DFT code", "values": {"volume": 29.43, "a": 8.118, "c": 14.291}, "minus_measured": {"volume": 1.38, "a": 0.142, "c": 0.184}, "volume_above_measured_percent": 4.9, "magnetic_order": "ferromagnetic, too faint to trust", "vCPU_hours": 16, "longest_run": "Our DFT code, B3LYP relaxation (16 atoms, 16 k-points, spin-polarised, 6 steps): 13 min on 16 vCPUs (Intel Xeon)"}, {"method": "HSE06", "program": "our DFT code", "values": {"volume": 28.19, "a": 8.007, "c": 14.072}, "minus_measured": {"volume": 0.14, "a": 0.031, "c": -0.035}, "volume_above_measured_percent": 0.5, "magnetic_order": "ferromagnetic, undecided", "vCPU_hours": 16, "longest_run": "Our DFT code, HSE06 relaxation (32 atoms, 8 k-points, spin-polarised, 4 steps): 12 min on 32 vCPUs (AMD EPYC)"}, {"method": "HSE06", "program": "VASP 6.6.1", "values": {"volume": 28.22, "a": 8.025, "c": 14.023}, "minus_measured": {"volume": 0.17, "a": 0.049, "c": -0.084}, "volume_above_measured_percent": 0.6, "magnetic_order": "ferromagnetic"}, {"method": "HSE06+D3", "program": "our DFT code", "values": {"volume": 26.16, "a": 7.879, "c": 13.484}, "minus_measured": {"volume": -1.89, "a": -0.097, "c": -0.623}, "volume_above_measured_percent": -6.7, "magnetic_order": "ferrimagnetic, too faint to trust", "vCPU_hours": 13, "longest_run": "Our DFT code, HSE06+D3 relaxation (16 atoms, 16 k-points, spin-polarised, 6 steps): 13 min on 16 vCPUs (AMD EPYC)"}, {"method": "r²SCAN0", "program": "our DFT code", "values": {"volume": 28.38, "a": 8.033, "c": 14.073}, "minus_measured": {"volume": 0.33, "a": 0.057, "c": -0.034}, "volume_above_measured_percent": 1.2, "magnetic_order": "ferrimagnetic, undecided", "vCPU_hours": 27, "longest_run": "Our DFT code, r²SCAN0 relaxation (32 atoms, 8 k-points, spin-polarised, 5 steps): 23 min on 32 vCPUs (AMD EPYC)"}, {"method": "r²SCANh", "program": "our DFT code", "values": {"volume": 28.25, "a": 8.035, "c": 14.002}, "minus_measured": {"volume": 0.2, "a": 0.059, "c": -0.105}, "volume_above_measured_percent": 0.7, "magnetic_order": "ferromagnetic", "vCPU_hours": 15, "longest_run": "Our DFT code, r²SCANh single point (32 atoms, 8 k-points, spin-polarised): 16 min on 32 vCPUs (Intel Xeon)"}]}, "without_a_value": [{"methods": ["r²SCAN in ABINIT"], "why": "It gave no result. It was stopped before it finished."}, {"methods": ["r²SCAN-L in VASP"], "why": "Our set-up doesn't run it."}, {"methods": ["OFR2 in VASP"], "why": "Our set-up doesn't run it."}]}